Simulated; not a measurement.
{"formula": "Mn2VGa", "space_group": "Fm-3m", "property": "magnetic order and moments", "units": {"net spin moment": "μB per formula unit", "spin moment of Mn": "μB", "spin moment of V": "μB"}, "notes": ["A real order can be non-collinear, or repeat over a longer distance than any of the few arrangements that are calculated.", "A measured moment includes the orbital part, which a calculation without spin–orbit coupling leaves out.", "An ordered moment that is measured by neutrons includes the orbital part, and in an antiferromagnet is lowered by zero-point fluctuations of the spins, while a calculated one is the spin within a sphere.", "An atom's calculated moment is the spin within a sphere whose radius is about 0.4 of its shortest bond. That isn't what is measured: in an ionic crystal it leaves out part of the ion's spin, a tenth in one test. So no difference from a measured moment is worked out.", "A ground state's magnetic order is among collinear orders.", "A ground state's net spin moment is of the spins alone.", "A ground state's spin moment of Mn is of the spin within an atomic sphere.", "A ground state's spin moment of V is of the spin within an atomic sphere.", "A hybrid's magnetic order is among a few collinear orders from r²SCAN's search.", "The starting structure is a calculated one from the Materials Project, with 4 atoms in the primitive cell.", "Each ground state has the lowest of a few collinear magnetic orders, which needn't be the real crystal's.", "A method without structure_from relaxed the crystal itself. Its time sums all of its runs on this crystal, with any search of magnetic orders. A method with structure_from starts from that ground state, whose runs its time leaves out, and so does one with relaxed_again_from, which then relaxes the crystal by its own method. Runs on elements and free atoms, which many crystals share, are mostly left out too. Machines differ, so like runs' times can differ severalfold. K-points are counted before symmetry."], "measured": [{"quantity": "magnetic order", "value": "ferrimagnetic", "conditions": "with the Mn moments opposite to those of V, by neutron diffraction", "source": "Midhunlal et al., arXiv:2001.00707, 2020"}, {"quantity": "net moment", "value": 1.88, "conditions": "at 5 K, on a polycrystal", "source": "Ramesh Kumar et al., Journal of Magnetism and Magnetic Materials, 2008"}, {"quantity": "ordered moment of Mn", "value": 1.28, "conditions": "with roughly 8% anti-site disorder, at 6 K, by neutron diffraction", "source": "Ramesh Kumar et al., Journal of Physics: Condensed Matter, 2012"}, {"quantity": "ordered moment of V", "value": 0.7, "conditions": "with roughly 8% anti-site disorder, at 6 K, by neutron diffraction", "source": "Ramesh Kumar et al., Journal of Physics: Condensed Matter, 2012"}], "calculated": {"the local density approximation": [{"method": "LDA", "program": "our DFT code", "qualified_as": {"magnetic order": "its energy against the other sort of order wasn't established"}, "values": {"magnetic order": "ferrimagnetic", "net spin moment": 1.85, "spin moment of Mn": 1.13, "spin moment of V": 0.45}, "minus_measured": {"net spin moment": -0.03}, "vCPU_hours": 0.47, "longest_run": "Our DFT code, LDA single point (8 atoms, 432 k-points, spin-polarised, light settings): 2.1 min on 4 vCPUs (AMD EPYC)"}], "GGAs": [{"method": "AM05", "program": "VASP 6.6.1", "qualified_as": {"magnetic order": "its energy against the other sort of order wasn't established"}, "values": {"magnetic order": "ferrimagnetic", "net spin moment": 1.93, "spin moment of Mn": 1.25, "spin moment of V": 0.58}, "minus_measured": {"net spin moment": 0.05}}, {"method": "BLYP", "program": "our DFT code", "qualified_as": {"magnetic order": "its energy against the other sort of order wasn't established"}, "values": {"magnetic order": "ferrimagnetic", "net spin moment": 1.97, "spin moment of Mn": 1.42, "spin moment of V": 0.81}, "minus_measured": {"net spin moment": 0.09}, "vCPU_hours": 0.41, "longest_run": "Our DFT code, BLYP single point (8 atoms, 432 k-points, spin-polarised, light settings): 29 s on 4 vCPUs (Intel Xeon)"}, {"method": "PBE", "program": "VASP 6.6.1", "qualified_as": {"magnetic order": "its energy against the other sort of order wasn't established"}, "values": {"magnetic order": "ferrimagnetic", "net spin moment": 1.97, "spin moment of Mn": 1.4, "spin moment of V": 0.77}, "minus_measured": {"net spin moment": 0.09}}, {"method": "PBE", "program": "our DFT code", "qualified_as": {"magnetic order": "its energy against the other sort of order wasn't established"}, "values": {"magnetic order": "ferrimagnetic", "net spin moment": 1.97, "spin moment of Mn": 1.39, "spin moment of V": 0.77}, "minus_measured": {"net spin moment": 0.09}, "vCPU_hours": 0.5, "longest_run": "Our DFT code, PBE single point (8 atoms, 864 k-points, spin-polarised): 58 s on 4 vCPUs (Intel Xeon)"}, {"method": "PBEsol", "program": "our DFT code", "qualified_as": {"magnetic order": "its energy against the other sort of order wasn't established"}, "values": {"magnetic order": "ferrimagnetic", "net spin moment": 1.94, "spin moment of Mn": 1.28, "spin moment of V": 0.62}, "minus_measured": {"net spin moment": 0.06}, "vCPU_hours": 0.41, "longest_run": "Our DFT code, PBEsol single point (8 atoms, 432 k-points, spin-polarised, light settings): 30 s on 4 vCPUs (Intel Xeon)"}, {"method": "PBEsol", "program": "VASP 6.6.1", "qualified_as": {"magnetic order": "its energy against the other sort of order wasn't established"}, "values": {"magnetic order": "ferrimagnetic", "net spin moment": 1.94, "spin moment of Mn": 1.28, "spin moment of V": 0.62}, "minus_measured": {"net spin moment": 0.06}}, {"method": "revPBE", "program": "our DFT code", "qualified_as": {"magnetic order": "its energy against the other sort of order wasn't established"}, "values": {"magnetic order": "ferrimagnetic", "net spin moment": 1.98, "spin moment of Mn": 1.47, "spin moment of V": 0.88}, "minus_measured": {"net spin moment": 0.1}, "vCPU_hours": 0.45, "longest_run": "Our DFT code, revPBE single point (8 atoms, 864 k-points, spin-polarised): 40 s on 4 vCPUs (Intel Xeon)"}, {"method": "RPBE", "program": "our DFT code", "qualified_as": {"magnetic order": "its energy against the other sort of order wasn't established"}, "values": {"magnetic order": "ferrimagnetic", "net spin moment": 1.99, "spin moment of Mn": 1.5, "spin moment of V": 0.92}, "minus_measured": {"net spin moment": 0.11}, "vCPU_hours": 0.39, "longest_run": "Our DFT code, RPBE single point (8 atoms, 432 k-points, spin-polarised, light settings): 29 s on 4 vCPUs (Intel Xeon)"}], "GGAs with dispersion forces": [{"method": "BEEF-vdW", "program": "VASP 6.6.1", "qualified_as": {"magnetic order": "its energy against the other sort of order wasn't established"}, "values": {"magnetic order": "ferrimagnetic", "net spin moment": 1.99, "spin moment of Mn": 1.5, "spin moment of V": 0.91}, "minus_measured": {"net spin moment": 0.11}}, {"method": "optB86b-vdW", "program": "VASP 6.6.1", "qualified_as": {"magnetic order": "its energy against the other sort of order wasn't established"}, "values": {"magnetic order": "ferrimagnetic", "net spin moment": 1.96, "spin moment of Mn": 1.33, "spin moment of V": 0.69}, "minus_measured": {"net spin moment": 0.08}}, {"method": "optB88-vdW", "program": "VASP 6.6.1", "qualified_as": {"magnetic order": "its energy against the other sort of order wasn't established"}, "values": {"magnetic order": "ferrimagnetic", "net spin moment": 1.96, "spin moment of Mn": 1.36, "spin moment of V": 0.73}, "minus_measured": {"net spin moment": 0.08}}, {"method": "PBE+D3", "program": "our DFT code", "qualified_as": {"magnetic order": "its energy against the other sort of order wasn't established"}, "values": {"magnetic order": "ferrimagnetic", "net spin moment": 1.96, "spin moment of Mn": 1.33, "spin moment of V": 0.69}, "minus_measured": {"net spin moment": 0.08}, "vCPU_hours": 0.37, "longest_run": "Our DFT code, PBE+D3 single point (8 atoms, 432 k-points, spin-polarised, light settings): 31 s on 4 vCPUs (Intel Xeon)"}, {"method": "rev-vdW-DF2", "program": "VASP 6.6.1", "qualified_as": {"magnetic order": "its energy against the other sort of order wasn't established"}, "values": {"magnetic order": "ferrimagnetic", "net spin moment": 1.95, "spin moment of Mn": 1.33, "spin moment of V": 0.68}, "minus_measured": {"net spin moment": 0.07}}, {"method": "revPBE+D3", "program": "our DFT code", "qualified_as": {"magnetic order": "its energy against the other sort of order wasn't established"}, "values": {"magnetic order": "ferrimagnetic", "net spin moment": 1.96, "spin moment of Mn": 1.34, "spin moment of V": 0.7}, "minus_measured": {"net spin moment": 0.08}, "vCPU_hours": 0.46, "longest_run": "Our DFT code, revPBE+D3 single point (8 atoms, 432 k-points, spin-polarised, light settings): 31 s on 4 vCPUs (Intel Xeon)"}, {"method": "rVV10", "program": "VASP 6.6.1", "qualified_as": {"magnetic order": "its energy against the other sort of order wasn't established"}, "values": {"magnetic order": "ferrimagnetic", "net spin moment": 1.96, "spin moment of Mn": 1.33, "spin moment of V": 0.68}, "minus_measured": {"net spin moment": 0.08}}, {"method": "vdW-DF-cx", "program": "VASP 6.6.1", "qualified_as": {"magnetic order": "its energy against the other sort of order wasn't established"}, "values": {"magnetic order": "ferrimagnetic", "net spin moment": 1.95, "spin moment of Mn": 1.31, "spin moment of V": 0.66}, "minus_measured": {"net spin moment": 0.07}}, {"method": "vdW-DF2", "program": "VASP 6.6.1", "qualified_as": {"magnetic order": "its energy against the other sort of order wasn't established"}, "values": {"magnetic order": "ferrimagnetic", "net spin moment": 1.97, "spin moment of Mn": 1.42, "spin moment of V": 0.8}, "minus_measured": {"net spin moment": 0.09}}, {"method": "vdW-DF3-opt2", "program": "VASP 6.6.1", "qualified_as": {"magnetic order": "its energy against the other sort of order wasn't established"}, "values": {"magnetic order": "ferrimagnetic", "net spin moment": 1.95, "spin moment of Mn": 1.31, "spin moment of V": 0.67}, "minus_measured": {"net spin moment": 0.07}}], "meta-GGAs": [{"method": "LAK", "program": "VASP 6.6.1", "qualified_as": {"magnetic order": "its energy against the other sort of order wasn't established"}, "values": {"magnetic order": "ferrimagnetic", "net spin moment": 4.77, "spin moment of Mn": 3.67, "spin moment of V": 2.22}, "minus_measured": {"net spin moment": 2.89}}, {"method": "MS2", "program": "VASP 6.6.1", "qualified_as": {"magnetic order": "its energy against the other sort of order wasn't established"}, "notes": ["In our tests on magnetic metals, MS2's runs in VASP on one structure settled in states up to 0.17 eV per atom apart."], "values": {"magnetic order": "ferrimagnetic", "net spin moment": 2.0, "spin moment of Mn": 1.53, "spin moment of V": 1.04}, "minus_measured": {"net spin moment": 0.12}}, {"method": "revTPSS", "program": "VASP 6.6.1", "qualified_as": {"magnetic order": "its energy against the other sort of order wasn't established"}, "values": {"magnetic order": "ferrimagnetic", "net spin moment": 1.98, "spin moment of Mn": 1.4, "spin moment of V": 0.78}, "minus_measured": {"net spin moment": 0.1}}, {"method": "r²SCAN", "program": "our DFT code", "qualified_as": {"magnetic order": "its energy against the other sort of order wasn't established"}, "notes": ["In our tests r²SCAN made most magnetic metals' net moments too large, a few by over half. A weak moment can be several times too large, and even a large one may not be real."], "values": {"magnetic order": "ferrimagnetic", "net spin moment": 4.44, "spin moment of Mn": 3.38, "spin moment of V": 2.01}, "minus_measured": {"net spin moment": 2.56}, "vCPU_hours": 0.23, "longest_run": "Our DFT code, r²SCAN single point with band energies (4 atoms, 16×16×16 k-mesh, bands at 132 k-points, spin-polarised): 32 s on 4 vCPUs (Intel Xeon)"}, {"method": "r²SCAN", "program": "VASP 6.6.1", "qualified_as": {"magnetic order": "its energy against the other sort of order wasn't established"}, "notes": ["In our tests r²SCAN made most magnetic metals' net moments too large, a few by over half. A weak moment can be several times too large, and even a large one may not be real."], "values": {"magnetic order": "ferrimagnetic", "net spin moment": 4.46, "spin moment of Mn": 3.39, "spin moment of V": 2.03}, "minus_measured": {"net spin moment": 2.58}}, {"method": "r²SCAN+D3", "program": "our DFT code", "qualified_as": {"magnetic order": "its energy against the other sort of order wasn't established"}, "notes": ["In our tests, without D3, r²SCAN made most magnetic metals' net moments too large, a few by over half. A weak moment can be several times too large, and even a large one may not be real."], "values": {"magnetic order": "ferrimagnetic", "net spin moment": 4.38, "spin moment of Mn": 3.31, "spin moment of V": 1.95}, "minus_measured": {"net spin moment": 2.5}, "vCPU_hours": 0.28, "longest_run": "Our DFT code, r²SCAN+D3 single point (8 atoms, 432 k-points, spin-polarised, light settings): 23 s on 4 vCPUs (Intel Xeon)"}, {"method": "r²SCAN+D4", "program": "our DFT code", "qualified_as": {"magnetic order": "its energy against the other sort of order wasn't established"}, "notes": ["In our tests, without D4, r²SCAN made most magnetic metals' net moments too large, a few by over half. A weak moment can be several times too large, and even a large one may not be real."], "values": {"magnetic order": "ferrimagnetic", "net spin moment": 4.41, "spin moment of Mn": 3.34, "spin moment of V": 1.98}, "minus_measured": {"net spin moment": 2.53}, "vCPU_hours": 0.25, "longest_run": "Our DFT code, r²SCAN+D4 single point (8 atoms, 864 k-points, spin-polarised): 20 s on 4 vCPUs (Intel Xeon)"}, {"method": "r²SCAN+rVV10", "program": "our DFT code", "qualified_as": {"magnetic order": "its energy against the other sort of order wasn't established"}, "notes": ["In our tests, without rVV10, r²SCAN made most magnetic metals' net moments too large, a few by over half. A weak moment can be several times too large, and even a large one may not be real."], "values": {"magnetic order": "ferrimagnetic", "net spin moment": 4.4, "spin moment of Mn": 3.33, "spin moment of V": 1.96}, "minus_measured": {"net spin moment": 2.52}, "vCPU_hours": 0.26, "longest_run": "Our DFT code, r²SCAN+rVV10 single point (8 atoms, 256 k-points, spin-polarised, light settings): 24 s on 4 vCPUs (Intel Xeon)"}, {"method": "SCAN", "program": "VASP 6.6.1", "qualified_as": {"magnetic order": "its energy against the other sort of order wasn't established"}, "values": {"magnetic order": "ferrimagnetic", "net spin moment": 4.53, "spin moment of Mn": 3.31, "spin moment of V": 1.95}, "minus_measured": {"net spin moment": 2.65}}], "hybrid functionals": [{"method": "B3LYP", "program": "our DFT code", "qualified_as": {"magnetic order": "its energy against the other sort of order wasn't established"}, "values": {"magnetic order": "ferrimagnetic", "net spin moment": 5.02, "spin moment of Mn": 3.83, "spin moment of V": 2.38}, "minus_measured": {"net spin moment": 3.14}, "vCPU_hours": 1.8, "longest_run": "Our DFT code, B3LYP relaxation (4 atoms, 432 k-points, spin-polarised, 5 steps): 3.1 min on 16 vCPUs (AMD EPYC)"}, {"method": "HSE06", "program": "our DFT code", "qualified_as": {"magnetic order": "its energy against the other sort of order wasn't established"}, "values": {"magnetic order": "ferrimagnetic", "net spin moment": 5.09, "spin moment of Mn": 3.95, "spin moment of V": 2.48}, "minus_measured": {"net spin moment": 3.21}, "vCPU_hours": 1.7, "longest_run": "Our DFT code, HSE06 relaxation (4 atoms, 432 k-points, spin-polarised, 5 steps): 4.2 min on 16 vCPUs (AMD EPYC)"}, {"method": "HSE06+D3", "program": "our DFT code", "qualified_as": {"magnetic order": "its energy against the other sort of order wasn't established"}, "values": {"magnetic order": "ferrimagnetic", "net spin moment": 5.08, "spin moment of Mn": 3.87, "spin moment of V": 2.36}, "minus_measured": {"net spin moment": 3.2}, "vCPU_hours": 1.3, "longest_run": "Our DFT code, HSE06+D3 relaxation (4 atoms, 432 k-points, spin-polarised, 4 steps): 2.2 min on 16 vCPUs (AMD EPYC)"}, {"method": "HSEsol", "program": "our DFT code", "qualified_as": {"magnetic order": "its energy against the other sort of order wasn't established"}, "values": {"magnetic order": "ferrimagnetic", "net spin moment": 5.09, "spin moment of Mn": 3.86, "spin moment of V": 2.35}, "minus_measured": {"net spin moment": 3.21}, "vCPU_hours": 1.2, "longest_run": "Our DFT code, HSEsol relaxation (4 atoms, 432 k-points, spin-polarised, 4 steps): 2.5 min on 16 vCPUs (AMD EPYC)"}, {"method": "PBE0", "program": "our DFT code", "qualified_as": {"magnetic order": "its energy against the other sort of order wasn't established"}, "values": {"magnetic order": "ferrimagnetic", "net spin moment": 5.05, "spin moment of Mn": 3.94, "spin moment of V": 2.48}, "minus_measured": {"net spin moment": 3.17}, "vCPU_hours": 2.0, "longest_run": "Our DFT code, PBE0 relaxation (4 atoms, 432 k-points, spin-polarised, 5 steps): 4.6 min on 16 vCPUs (AMD EPYC)"}, {"method": "r²SCAN0", "program": "our DFT code", "qualified_as": {"magnetic order": "its energy against the other sort of order wasn't established"}, "values": {"magnetic order": "ferrimagnetic", "net spin moment": 5.17, "spin moment of Mn": 4.09, "spin moment of V": 2.58}, "minus_measured": {"net spin moment": 3.29}, "vCPU_hours": 2.2, "longest_run": "Our DFT code, r²SCAN0 relaxation (4 atoms, 432 k-points, spin-polarised, 5 steps): 3.3 min on 16 vCPUs (AMD EPYC)"}, {"method": "r²SCANh", "program": "our DFT code", "qualified_as": {"magnetic order": "its energy against the other sort of order wasn't established"}, "values": {"magnetic order": "ferrimagnetic", "net spin moment": 5.02, "spin moment of Mn": 3.83, "spin moment of V": 2.34}, "minus_measured": {"net spin moment": 3.14}, "vCPU_hours": 1.4, "longest_run": "Our DFT code, r²SCANh relaxation (4 atoms, 432 k-points, spin-polarised, 6 steps): 3.1 min on 16 vCPUs (AMD EPYC)"}]}, "without_a_value": [{"methods": ["r²SCAN in ABINIT"], "why": "It gave no result. The electrons did not reach self-consistency."}, {"methods": ["PBE+U in our DFT code"], "why": "Our set-up doesn't run it: PBE+U's Hubbard U and elements' energies were fitted to oxides, and don't hold in an alloy."}, {"methods": ["r²SCAN-L in VASP"], "why": "Our set-up doesn't run it."}, {"methods": ["OFR2 in VASP"], "why": "It gave no result. The electrons settled in another state when the bands were calculated."}]}